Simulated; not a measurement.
{"formula": "CsI", "space_group": "Pm-3m", "property": "thermal expansion", "units": {"linear thermal expansion": "10⁻⁶/K"}, "notes": ["The starting structure is a measured one from the Crystallography Open Database, with 2 atoms in the primitive cell.", "A method without structure_from relaxed the crystal itself. Its time sums all of its runs on this crystal, with any search of magnetic orders. A method with structure_from starts from that ground state, whose runs its time leaves out, and so does one with relaxed_again_from, which then relaxes the crystal by its own method. Runs on elements and free atoms, which many crystals share, are mostly left out too. Machines differ, so like runs' times can differ severalfold. K-points are counted before symmetry."], "notes_on_several_methods": [{"methods": "all", "note": "This first-order formula was chosen here over the full quasi-harmonic one because it matched measured expansions better, and this crystal may have been among those compared."}], "measured": [{"quantity": "linear thermal expansion", "value": 49, "conditions": "at room temperature", "source": "quoted by Li, Journal of Physical and Chemical Reference Data, 1976"}, {"quantity": "Grüneisen parameter", "value": 2, "conditions": "at 298 K", "source": "quoted by Belomestnykh et al., 2004"}], "calculated": {"learned potentials": [{"method": "PET-MAD, quasi-harmonic to first order, on a structure that the potential relaxed and DFT didn't, at 300 K", "program": "the learned potential PET-MAD", "relaxed_again_from": "r²SCAN+rVV10", "calculation": "quasi-harmonic phonons in a learned potential", "values": {"linear thermal expansion": 45.3, "Grüneisen parameter": 1.89}, "minus_measured": {"linear thermal expansion": -3.7, "Grüneisen parameter": -0.11}, "vCPU_hours": 0.04, "longest_run": "The learned potential PET-MAD, relaxation, and quasi-harmonic phonons in supercells (2-atom unit cell): 23 s on 4 vCPUs (AMD EPYC)"}, {"method": "PET-OMAD, quasi-harmonic to first order, on a structure that the potential relaxed and DFT didn't, at 300 K", "program": "the learned potential PET-OMAD", "relaxed_again_from": "r²SCAN+rVV10", "calculation": "quasi-harmonic phonons in a learned potential", "values": {"linear thermal expansion": 54.2, "Grüneisen parameter": 2.11}, "minus_measured": {"linear thermal expansion": 5.2, "Grüneisen parameter": 0.11}, "vCPU_hours": 0.032, "longest_run": "The learned potential PET-OMAD, relaxation, and quasi-harmonic phonons in supercells (2-atom unit cell): 19 s on 4 vCPUs (AMD EPYC)"}], "GGAs": [{"method": "PBEsol, quasi-harmonic to first order, at 300 K, on the crystal relaxed again in that", "program": "The DFT code; the learned potential PET-OMAD; the learned potential PET-MAD; the learned potential PET-OMat", "relaxed_again_from": "r²SCAN+rVV10", "calculation": "quasi-harmonic phonons", "notes": ["Learned potentials only chose its wavevectors and screened its stability."], "values": {"linear thermal expansion": 53.1, "Grüneisen parameter": 2.22}, "minus_measured": {"linear thermal expansion": 4.1, "Grüneisen parameter": 0.22}, "vCPU_hours": 0.17, "longest_run": "PBEsol single point (8 atoms, 30 k-points): 10 s on 4 vCPUs (Intel Xeon)"}], "meta-GGAs": [{"method": "r²SCAN+rVV10, quasi-harmonic to first order, at 300 K", "program": "The DFT code; the learned potential PET-OMAD; the learned potential PET-MAD; the learned potential PET-OMat", "structure_from": "r²SCAN+rVV10", "calculation": "quasi-harmonic phonons", "notes": ["Learned potentials only chose its wavevectors and screened its stability."], "values": {"linear thermal expansion": 40.2, "Grüneisen parameter": 1.95}, "minus_measured": {"linear thermal expansion": -8.8, "Grüneisen parameter": -0.05}, "vCPU_hours": 1.7, "longest_run": "r²SCAN+rVV10 single point (8 atoms, 24 k-points): 2.7 min on 4 vCPUs (Intel Xeon)"}]}, "without_a_value": [{"methods": ["quasi-harmonic phonons in a learned potential (potential: PET-OMat)"], "why": "It ran, and gave no value of this that we count. Its report says: The expansion isn't settled, since some modes change so steeply with strain that the approximation fails by 300 K, as it does near a soft mode or in a very anharmonic crystal."}]}